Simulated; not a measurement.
{"formula": "ZnF2", "space_group": "P4_2/mnm", "property": "cell", "units": {"volume": "Å³ per atom", "a": "Å", "c": "Å"}, "notes": ["The measured volume is a single paper's, mostly at room temperature, and other papers' can differ from it by 1 or 2%.", "A calculated cell leaves out zero-point and thermal expansion, unless its method names them.", "The starting structure is a measured one from the Crystallography Open Database, with 6 atoms in the primitive cell.", "A method without structure_from relaxed the crystal itself. Its time sums all of its runs on this crystal, with any search of magnetic orders. A method with structure_from starts from that ground state, whose runs its time leaves out, and so does one with relaxed_again_from, which then relaxes the crystal by its own method. Runs on elements and free atoms, which many crystals share, are mostly left out too. Machines differ, so like runs' times can differ severalfold. K-points are counted before symmetry."], "measured": [{"quantity": "volume", "value": 11.56, "conditions": "at 293 K", "source": "O'Toole and Streltsov, Acta Crystallographica B, 2001; COD 2103615"}, {"quantity": "a", "value": 4.704, "conditions": "at 293 K", "source": "O'Toole and Streltsov, Acta Crystallographica B, 2001; COD 2103615"}, {"quantity": "c", "value": 3.134, "conditions": "at 293 K", "source": "O'Toole and Streltsov, Acta Crystallographica B, 2001; COD 2103615"}], "calculated": {"learned potentials": [{"method": "MACE-MPA-0 (a learned potential that was trained on PBE), at its own relaxed structure and not DFT's", "program": "UPET 0.3.1; MACE 0.3.16; ASE 3.30", "calculation": "a look by learned potentials", "values": {"volume": 12.28}, "minus_measured": {"volume": 0.72}, "vCPU_hours": 0.41, "longest_run": "The learned potentials MACE-MPA-0, PET-MAD, PET-OMat and PET-OMATPES, relaxation in each (12 atoms): 1.8 min on 4 vCPUs (AMD EPYC)", "time_is_shared_with": ["PET-MAD", "PET-OMATPES", "PET-OMat"]}, {"method": "PET-MAD (a learned potential that was trained on r²SCAN), at its own relaxed structure and not DFT's", "program": "UPET 0.3.1; MACE 0.3.16; ASE 3.30", "calculation": "a look by learned potentials", "values": {"volume": 11.53}, "minus_measured": {"volume": -0.03}, "vCPU_hours": 0.41, "longest_run": "The learned potentials MACE-MPA-0, PET-MAD, PET-OMat and PET-OMATPES, relaxation in each (12 atoms): 1.8 min on 4 vCPUs (AMD EPYC)", "time_is_shared_with": ["PET-OMATPES", "PET-OMat", "MACE-MPA-0"]}, {"method": "PET-OMat (a learned potential that was trained on PBE), at its own relaxed structure and not DFT's", "program": "UPET 0.3.1; MACE 0.3.16; ASE 3.30", "calculation": "a look by learned potentials", "values": {"volume": 12.23}, "minus_measured": {"volume": 0.67}, "vCPU_hours": 0.41, "longest_run": "The learned potentials MACE-MPA-0, PET-MAD, PET-OMat and PET-OMATPES, relaxation in each (12 atoms): 1.8 min on 4 vCPUs (AMD EPYC)", "time_is_shared_with": ["PET-MAD", "PET-OMATPES", "MACE-MPA-0"]}, {"method": "PET-OMATPES (a learned potential that was trained on r²SCAN), at its own relaxed structure and not DFT's", "program": "UPET 0.3.1; MACE 0.3.16; ASE 3.30", "calculation": "a look by learned potentials", "values": {"volume": 11.56}, "minus_measured": {"volume": 0.0}, "vCPU_hours": 0.41, "longest_run": "The learned potentials MACE-MPA-0, PET-MAD, PET-OMat and PET-OMATPES, relaxation in each (12 atoms): 1.8 min on 4 vCPUs (AMD EPYC)", "time_is_shared_with": ["PET-MAD", "PET-OMat", "MACE-MPA-0"]}], "the local density approximation": [{"method": "LDA", "program": "our DFT code", "values": {"volume": 11.03, "a": 4.63, "c": 3.088}, "minus_measured": {"volume": -0.53, "a": -0.074, "c": -0.046}, "volume_above_measured_percent": -4.5, "vCPU_hours": 0.023, "longest_run": "Our DFT code, LDA relaxation (6 atoms, 128 k-points, 5 steps): 11 s on 4 vCPUs (Intel Xeon)"}], "GGAs": [{"method": "AM05", "program": "VASP 6.6.1", "values": {"volume": 11.75, "a": 4.743, "c": 3.134}, "minus_measured": {"volume": 0.19, "a": 0.039, "c": 0.0}, "volume_above_measured_percent": 1.7}, {"method": "BLYP", "program": "our DFT code", "values": {"volume": 12.49, "a": 4.842, "c": 3.198}, "minus_measured": {"volume": 0.93, "a": 0.138, "c": 0.064}, "volume_above_measured_percent": 8.1, "vCPU_hours": 0.022, "longest_run": "Our DFT code, BLYP relaxation (6 atoms, 128 k-points, 9 steps): 9 s on 4 vCPUs (Intel Xeon)"}, {"method": "PBE", "program": "VASP 6.6.1", "values": {"volume": 12.22, "a": 4.804, "c": 3.176}, "minus_measured": {"volume": 0.66, "a": 0.1, "c": 0.042}, "volume_above_measured_percent": 5.7}, {"method": "PBE", "program": "our DFT code", "values": {"volume": 12.2, "a": 4.801, "c": 3.174}, "minus_measured": {"volume": 0.64, "a": 0.097, "c": 0.04}, "volume_above_measured_percent": 5.5, "vCPU_hours": 0.029, "longest_run": "Our DFT code, PBE relaxation (6 atoms, 128 k-points, 7 steps): 9 s on 4 vCPUs (Intel Xeon)"}, {"method": "PBEsol", "program": "our DFT code", "values": {"volume": 11.6, "a": 4.718, "c": 3.128}, "minus_measured": {"volume": 0.04, "a": 0.014, "c": -0.006}, "volume_above_measured_percent": 0.4, "vCPU_hours": 0.026, "longest_run": "Our DFT code, PBEsol single point (6 atoms, 128 k-points, spin-polarised): 10 s on 4 vCPUs (Intel Xeon)"}, {"method": "PBEsol", "program": "VASP 6.6.1", "values": {"volume": 11.62, "a": 4.72, "c": 3.13}, "minus_measured": {"volume": 0.06, "a": 0.016, "c": -0.004}, "volume_above_measured_percent": 0.6}, {"method": "revPBE", "program": "our DFT code", "values": {"volume": 12.66, "a": 4.875, "c": 3.196}, "minus_measured": {"volume": 1.1, "a": 0.171, "c": 0.062}, "volume_above_measured_percent": 9.5, "vCPU_hours": 0.021, "longest_run": "Our DFT code, revPBE relaxation (6 atoms, 128 k-points, 9 steps): 9 s on 4 vCPUs (Intel Xeon)"}, {"method": "RPBE", "program": "our DFT code", "values": {"volume": 12.82, "a": 4.898, "c": 3.206}, "minus_measured": {"volume": 1.26, "a": 0.194, "c": 0.072}, "volume_above_measured_percent": 10.9, "vCPU_hours": 0.024, "longest_run": "Our DFT code, RPBE relaxation (6 atoms, 128 k-points, 9 steps): 8 s on 4 vCPUs (Intel Xeon)"}, {"method": "PBEsol, at 300 K with vibrations, on the crystal relaxed again in that", "program": "Our DFT code; the learned potential PET-OMAD; the learned potential PET-MAD; the learned potential PET-OMat", "relaxed_again_from": "r²SCAN", "calculation": "quasi-harmonic phonons", "notes": ["Learned potentials only chose its wavevectors and screened its stability."], "values": {"volume": 11.74}, "details": {"volume": "and 11.60 without them"}, "minus_measured": {"volume": 0.18}, "vCPU_hours": 1.4, "longest_run": "Our DFT code, PBEsol single point (24 atoms, 64 k-points): 70 s on 4 vCPUs (Intel Xeon)"}], "GGAs with dispersion forces": [{"method": "BEEF-vdW", "program": "VASP 6.6.1", "values": {"volume": 12.44, "a": 4.832, "c": 3.197}, "minus_measured": {"volume": 0.88, "a": 0.128, "c": 0.063}, "volume_above_measured_percent": 7.6}, {"method": "optB86b-vdW", "program": "VASP 6.6.1", "values": {"volume": 11.81, "a": 4.739, "c": 3.157}, "minus_measured": {"volume": 0.25, "a": 0.035, "c": 0.023}, "volume_above_measured_percent": 2.2}, {"method": "optB88-vdW", "program": "VASP 6.6.1", "values": {"volume": 11.89, "a": 4.747, "c": 3.167}, "minus_measured": {"volume": 0.33, "a": 0.043, "c": 0.033}, "volume_above_measured_percent": 2.9}, {"method": "PBE+D3", "program": "our DFT code", "values": {"volume": 11.96, "a": 4.759, "c": 3.17}, "minus_measured": {"volume": 0.4, "a": 0.055, "c": 0.036}, "volume_above_measured_percent": 3.5, "vCPU_hours": 0.026, "longest_run": "Our DFT code, PBE+D3 relaxation (6 atoms, 128 k-points, 5 steps): 8 s on 4 vCPUs (Intel Xeon)"}, {"method": "rev-vdW-DF2", "program": "VASP 6.6.1", "values": {"volume": 11.87, "a": 4.747, "c": 3.161}, "minus_measured": {"volume": 0.31, "a": 0.043, "c": 0.027}, "volume_above_measured_percent": 2.7}, {"method": "revPBE+D3", "program": "our DFT code", "values": {"volume": 12.15, "a": 4.779, "c": 3.191}, "minus_measured": {"volume": 0.59, "a": 0.075, "c": 0.057}, "volume_above_measured_percent": 5.1, "vCPU_hours": 0.022, "longest_run": "Our DFT code, revPBE+D3 single point (6 atoms, 504 k-points): 8 s on 4 vCPUs (Intel Xeon)"}, {"method": "rVV10", "program": "VASP 6.6.1", "values": {"volume": 12.08, "a": 4.766, "c": 3.189}, "minus_measured": {"volume": 0.52, "a": 0.062, "c": 0.055}, "volume_above_measured_percent": 4.5}, {"method": "vdW-DF-cx", "program": "VASP 6.6.1", "values": {"volume": 11.74, "a": 4.733, "c": 3.143}, "minus_measured": {"volume": 0.18, "a": 0.029, "c": 0.009}, "volume_above_measured_percent": 1.5}, {"method": "vdW-DF2", "program": "VASP 6.6.1", "values": {"volume": 12.6, "a": 4.834, "c": 3.236}, "minus_measured": {"volume": 1.04, "a": 0.13, "c": 0.102}, "volume_above_measured_percent": 9.0}, {"method": "vdW-DF3-opt2", "program": "VASP 6.6.1", "values": {"volume": 11.78, "a": 4.732, "c": 3.156}, "minus_measured": {"volume": 0.22, "a": 0.028, "c": 0.022}, "volume_above_measured_percent": 1.9}], "meta-GGAs": [{"method": "LAK", "program": "VASP 6.6.1", "values": {"volume": 11.73, "a": 4.726, "c": 3.152}, "minus_measured": {"volume": 0.17, "a": 0.022, "c": 0.018}, "volume_above_measured_percent": 1.5}, {"method": "MS2", "program": "VASP 6.6.1", "values": {"volume": 11.49, "a": 4.7, "c": 3.12}, "minus_measured": {"volume": -0.07, "a": -0.004, "c": -0.014}, "volume_above_measured_percent": -0.6}, {"method": "OFR2", "program": "VASP 6.6.1", "values": {"volume": 11.49, "a": 4.697, "c": 3.124}, "minus_measured": {"volume": -0.07, "a": -0.007, "c": -0.01}, "volume_above_measured_percent": -0.6}, {"method": "revTPSS", "program": "VASP 6.6.1", "values": {"volume": 11.84, "a": 4.753, "c": 3.146}, "minus_measured": {"volume": 0.28, "a": 0.049, "c": 0.012}, "volume_above_measured_percent": 2.5}, {"method": "r²SCAN", "program": "our DFT code", "values": {"volume": 11.53, "a": 4.704, "c": 3.126}, "minus_measured": {"volume": -0.03, "a": 0.0, "c": -0.008}, "volume_above_measured_percent": -0.2, "vCPU_hours": 0.032, "longest_run": "Our DFT code, r²SCAN single point (6 atoms, 512 k-points): 13 s on 4 vCPUs (Intel Xeon)"}, {"method": "r²SCAN", "program": "VASP 6.6.1", "values": {"volume": 11.57, "a": 4.709, "c": 3.13}, "minus_measured": {"volume": 0.01, "a": 0.005, "c": -0.004}, "volume_above_measured_percent": 0.1}, {"method": "r²SCAN", "program": "ABINIT 10.8.3", "values": {"volume": 11.54, "a": 4.705, "c": 3.128}, "minus_measured": {"volume": -0.02, "a": 0.001, "c": -0.006}, "volume_above_measured_percent": -0.1}, {"method": "r²SCAN+D3", "program": "our DFT code", "values": {"volume": 11.44, "a": 4.689, "c": 3.122}, "minus_measured": {"volume": -0.12, "a": -0.015, "c": -0.012}, "volume_above_measured_percent": -1.0, "vCPU_hours": 0.024, "longest_run": "Our DFT code, r²SCAN+D3 relaxation (6 atoms, 128 k-points, 6 steps): 7 s on 4 vCPUs (Intel Xeon)"}, {"method": "r²SCAN+D4", "program": "our DFT code", "values": {"volume": 11.45, "a": 4.691, "c": 3.123}, "minus_measured": {"volume": -0.11, "a": -0.013, "c": -0.011}, "volume_above_measured_percent": -0.9, "vCPU_hours": 0.037, "longest_run": "Our DFT code, r²SCAN+D4 single point with band energies (6 atoms, 128 k-points, bands at 108 k-points): 15 s on 4 vCPUs (Intel Xeon)"}, {"method": "r²SCAN+rVV10", "program": "our DFT code", "values": {"volume": 11.4, "a": 4.681, "c": 3.122}, "minus_measured": {"volume": -0.16, "a": -0.023, "c": -0.012}, "volume_above_measured_percent": -1.4, "vCPU_hours": 0.038, "longest_run": "Our DFT code, r²SCAN+rVV10 relaxation (6 atoms, 128 k-points, 7 steps): 12 s on 4 vCPUs (Intel Xeon)"}, {"method": "r²SCAN-L", "program": "VASP 6.6.1", "values": {"volume": 11.7, "a": 4.724, "c": 3.146}, "minus_measured": {"volume": 0.14, "a": 0.02, "c": 0.012}, "volume_above_measured_percent": 1.2}, {"method": "SCAN", "program": "VASP 6.6.1", "values": {"volume": 11.45, "a": 4.697, "c": 3.115}, "minus_measured": {"volume": -0.11, "a": -0.007, "c": -0.019}, "volume_above_measured_percent": -0.9}, {"method": "r²SCAN, at 300 K with vibrations", "program": "Our DFT code; the learned potential PET-OMAD; the learned potential PET-MAD; the learned potential PET-OMat", "structure_from": "r²SCAN", "calculation": "quasi-harmonic phonons", "notes": ["Learned potentials only chose its wavevectors and screened its stability."], "values": {"volume": 11.66}, "details": {"volume": "and 11.53 without them"}, "minus_measured": {"volume": 0.1}, "vCPU_hours": 1.5, "longest_run": "Our DFT code, r²SCAN single point (24 atoms, 32 k-points): 76 s on 4 vCPUs (Intel Xeon)"}], "hybrid functionals": [{"method": "B3LYP", "program": "our DFT code", "values": {"volume": 12.0, "a": 4.772, "c": 3.162}, "minus_measured": {"volume": 0.44, "a": 0.068, "c": 0.028}, "volume_above_measured_percent": 3.8, "vCPU_hours": 0.35, "longest_run": "Our DFT code, B3LYP relaxation (6 atoms, 54 k-points, 6 steps): 57 s on 16 vCPUs (Intel Xeon)"}, {"method": "HSE06", "program": "our DFT code", "values": {"volume": 11.77, "a": 4.74, "c": 3.143}, "minus_measured": {"volume": 0.21, "a": 0.036, "c": 0.009}, "volume_above_measured_percent": 1.8, "vCPU_hours": 0.19, "longest_run": "Our DFT code, HSE06 relaxation (6 atoms, 54 k-points, 7 steps): 28 s on 16 vCPUs (Intel Xeon)"}, {"method": "HSE06", "program": "VASP 6.6.1", "values": {"volume": 11.81, "a": 4.748, "c": 3.144}, "minus_measured": {"volume": 0.25, "a": 0.044, "c": 0.01}, "volume_above_measured_percent": 2.2}, {"method": "HSE06+D3", "program": "our DFT code", "values": {"volume": 11.55, "a": 4.702, "c": 3.135}, "minus_measured": {"volume": -0.01, "a": -0.002, "c": 0.001}, "volume_above_measured_percent": -0.1, "vCPU_hours": 0.18, "longest_run": "Our DFT code, HSE06+D3 relaxation (6 atoms, 54 k-points, 4 steps): 19 s on 16 vCPUs (Intel Xeon)"}, {"method": "HSEsol", "program": "our DFT code", "values": {"volume": 11.33, "a": 4.677, "c": 3.107}, "minus_measured": {"volume": -0.23, "a": -0.027, "c": -0.027}, "volume_above_measured_percent": -2.0, "vCPU_hours": 0.14, "longest_run": "Our DFT code, HSEsol relaxation (6 atoms, 54 k-points, 4 steps): 14 s on 16 vCPUs (Intel Xeon)"}, {"method": "PBE0", "program": "our DFT code", "values": {"volume": 11.74, "a": 4.736, "c": 3.141}, "minus_measured": {"volume": 0.18, "a": 0.032, "c": 0.007}, "volume_above_measured_percent": 1.6, "vCPU_hours": 0.19, "longest_run": "Our DFT code, PBE0 relaxation (6 atoms, 54 k-points, 7 steps): 27 s on 16 vCPUs (Intel Xeon)"}, {"method": "r²SCAN0", "program": "our DFT code", "values": {"volume": 11.34, "a": 4.677, "c": 3.11}, "minus_measured": {"volume": -0.22, "a": -0.027, "c": -0.024}, "volume_above_measured_percent": -1.9, "vCPU_hours": 0.16, "longest_run": "Our DFT code, r²SCAN0 relaxation (6 atoms, 54 k-points, 4 steps): 16 s on 16 vCPUs (Intel Xeon)"}, {"method": "r²SCANh", "program": "our DFT code", "values": {"volume": 11.45, "a": 4.693, "c": 3.12}, "minus_measured": {"volume": -0.11, "a": -0.011, "c": -0.014}, "volume_above_measured_percent": -0.9, "vCPU_hours": 0.14, "longest_run": "Our DFT code, r²SCANh relaxation (6 atoms, 54 k-points, 4 steps): 14 s on 16 vCPUs (Intel Xeon)"}], "quantum Monte Carlo and coupled clusters": [{"method": "AFQMC", "program": "Our DFT code; VASP 6.6.1", "structure_from": "r²SCAN", "calculation": "AFQMC on the volume", "qualified_as": {"volume": "in a supercell of 12 atoms, carried to the infinite crystal by the RPA"}, "uncertainty_of_the_calculation": {"volume": 0.13}, "notes": ["Our DFT code calculated the energy by auxiliary-field quantum Monte Carlo (AFQMC) at 10.43, 11.53 and 12.74 Å³ per atom, in a supercell of 12 atoms at one k-point, with a basis made from PBEsol's orbitals. VASP carried it to the infinite crystal by the random-phase approximation (RPA) on Hartree–Fock orbitals. The cell's shape changes as it does under a slight pressure in r²SCAN. At each volume, r²SCAN relaxed the atoms."], "values": {"volume": 11.63}, "minus_measured": {"volume": 0.07}}]}}